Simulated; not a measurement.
{"formula": "MnO", "space_group": "Fm-3m", "property": "magnetic order and moments", "units": {"spin moment of Mn": "μB"}, "notes": ["A real order can be non-collinear, or repeat over a longer distance than any of the few arrangements that are calculated.", "An ordered moment that is measured by neutrons includes the orbital part, and in an antiferromagnet is lowered by zero-point fluctuations of the spins, while a calculated one is the spin within a sphere.", "An atom's calculated moment is the spin within a sphere whose radius is about 0.4 of its shortest bond. That isn't what is measured: in an ionic crystal it leaves out part of the ion's spin, a tenth in one test. So no difference from a measured moment is worked out.", "A calculated order is given here only by its sort, so an antiferromagnetic one may have another pattern than the measured one.", "The measured volume is a single paper's, mostly at room temperature, and other papers' can differ from it by 1 or 2%.", "A ground state's magnetic order is among collinear orders.", "A ground state's spin moment of Mn is of the spin within an atomic sphere.", "A hybrid's magnetic order is among a few collinear orders from r²SCAN's search.", "The starting structure is a measured one from the Crystallography Open Database, with 2 atoms in the primitive cell.", "The ground states with a U are in r²SCAN+U (U = 1.7 eV on Mn) and PBE+U (U = 3.9 eV on Mn).", "Each ground state has the lowest of a few collinear magnetic orders, which needn't be the real crystal's.", "A method without structure_from relaxed the crystal itself. Its time sums all of its runs on this crystal, with any search of magnetic orders. A method with structure_from starts from that ground state, whose runs its time leaves out, and so does one with relaxed_again_from, which then relaxes the crystal by its own method. Runs on elements and free atoms, which many crystals share, are mostly left out too. Machines differ, so like runs' times can differ severalfold. K-points are counted before symmetry."], "caution": "Some of these results are doubtful; see the notes after them.", "measured": [{"quantity": "magnetic order", "value": "antiferromagnetic", "conditions": "in ferromagnetic (111) sheets, each antiparallel to the next, at 5 K, by neutron diffraction, on a powder", "source": "Frandsen and Billinge, arXiv:1410.6377, 2014"}, {"quantity": "ordered moment of Mn", "value": 4.61, "conditions": "at 2 K, by neutron diffraction, on a powder", "source": "Pomjakushin, Acta Crystallographica Section B: Structural Science, Crystal Engineering and Materials, 2024"}], "calculated": {"the local density approximation": [{"method": "LDA", "program": "our DFT code", "values": {"magnetic order": "antiferromagnetic", "spin moment of Mn": 3.84}, "volume_above_measured_percent": -9.9, "vCPU_hours": 0.24, "longest_run": "Our DFT code, LDA relaxation (8 atoms, 486 k-points, spin-polarised, 11 steps): 67 s on 4 vCPUs (Intel Xeon)"}], "GGAs": [{"method": "AM05", "program": "VASP 6.6.1", "values": {"magnetic order": "antiferromagnetic", "spin moment of Mn": 3.97}, "volume_above_measured_percent": -5.1}, {"method": "BLYP", "program": "our DFT code", "values": {"magnetic order": "antiferromagnetic", "spin moment of Mn": 4.07}, "volume_above_measured_percent": 2.7, "vCPU_hours": 0.13, "longest_run": "Our DFT code, BLYP relaxation (4 atoms, 500 k-points, spin-polarised, 5 steps): 39 s on 4 vCPUs (Intel Xeon)"}, {"method": "PBE", "program": "VASP 6.6.1", "values": {"magnetic order": "antiferromagnetic", "spin moment of Mn": 4.05}, "volume_above_measured_percent": -0.7}, {"method": "PBE", "program": "our DFT code", "values": {"magnetic order": "antiferromagnetic", "spin moment of Mn": 4.04}, "volume_above_measured_percent": -0.9, "vCPU_hours": 0.096, "longest_run": "Our DFT code, PBE relaxation (2 atoms, 16×16×16 k-mesh, spin-polarised, 5 steps): 24 s on 4 vCPUs (Intel Xeon)"}, {"method": "PBEsol", "program": "our DFT code", "values": {"magnetic order": "antiferromagnetic", "spin moment of Mn": 3.96}, "volume_above_measured_percent": -5.5, "vCPU_hours": 0.14, "longest_run": "Our DFT code, PBEsol relaxation (2 atoms, 22×22×22 k-mesh, spin-polarised, 5 steps): 39 s on 4 vCPUs (Intel Xeon)"}, {"method": "PBEsol", "program": "VASP 6.6.1", "values": {"magnetic order": "antiferromagnetic", "spin moment of Mn": 3.96}, "volume_above_measured_percent": -5.4}, {"method": "revPBE", "program": "our DFT code", "values": {"magnetic order": "antiferromagnetic", "spin moment of Mn": 4.09}, "volume_above_measured_percent": 2.0, "vCPU_hours": 0.072, "longest_run": "Our DFT code, revPBE relaxation (4 atoms, 500 k-points, spin-polarised, 5 steps): 11 s on 4 vCPUs (Intel Xeon)"}, {"method": "RPBE", "program": "our DFT code", "values": {"magnetic order": "antiferromagnetic", "spin moment of Mn": 4.11}, "volume_above_measured_percent": 2.9, "vCPU_hours": 0.1, "longest_run": "Our DFT code, RPBE relaxation (4 atoms, 500 k-points, spin-polarised, 5 steps): 20 s on 4 vCPUs (Intel Xeon)"}], "GGAs with dispersion forces": [{"method": "BEEF-vdW", "program": "VASP 6.6.1", "values": {"magnetic order": "antiferromagnetic", "spin moment of Mn": 4.15}, "volume_above_measured_percent": 2.6}, {"method": "optB86b-vdW", "program": "VASP 6.6.1", "values": {"magnetic order": "antiferromagnetic", "spin moment of Mn": 4.02}, "volume_above_measured_percent": -3.2}, {"method": "optB88-vdW", "program": "VASP 6.6.1", "values": {"magnetic order": "antiferromagnetic", "spin moment of Mn": 4.03}, "volume_above_measured_percent": -2.1}, {"method": "PBE+D3", "program": "our DFT code", "caution": "Some of these results are doubtful; see the notes after them.", "values": {"magnetic order": "antiferromagnetic", "spin moment of Mn": 4.06}, "volume_above_measured_percent": 0.7, "vCPU_hours": 0.24, "longest_run": "Our DFT code, PBE+D3 relaxation (2 atoms, 16×16×16 k-mesh, spin-polarised, 24 steps): 1.8 min on 4 vCPUs (Intel Xeon)"}, {"method": "rev-vdW-DF2", "program": "VASP 6.6.1", "values": {"magnetic order": "antiferromagnetic", "spin moment of Mn": 4.01}, "volume_above_measured_percent": -3.2}, {"method": "revPBE+D3", "program": "our DFT code", "caution": "Some of these results are doubtful; see the notes after them.", "values": {"magnetic order": "antiferromagnetic", "spin moment of Mn": 4.08}, "volume_above_measured_percent": 0.7, "vCPU_hours": 0.15, "longest_run": "Our DFT code, revPBE+D3 relaxation (2 atoms, 21×21×21 k-mesh, spin-polarised, 2 steps): 29 s on 4 vCPUs (Intel Xeon)"}, {"method": "rVV10", "program": "VASP 6.6.1", "values": {"magnetic order": "antiferromagnetic", "spin moment of Mn": 4.03}, "volume_above_measured_percent": 0.0}, {"method": "vdW-DF-cx", "program": "VASP 6.6.1", "values": {"magnetic order": "antiferromagnetic", "spin moment of Mn": 4.01}, "volume_above_measured_percent": -4.2}, {"method": "vdW-DF2", "program": "VASP 6.6.1", "values": {"magnetic order": "antiferromagnetic", "spin moment of Mn": 4.1}, "volume_above_measured_percent": 5.1}, {"method": "vdW-DF3-opt2", "program": "VASP 6.6.1", "values": {"magnetic order": "antiferromagnetic", "spin moment of Mn": 4.0}, "volume_above_measured_percent": -3.6}], "meta-GGAs": [{"method": "LAK", "program": "VASP 6.6.1", "values": {"magnetic order": "antiferromagnetic", "spin moment of Mn": 4.24}, "volume_above_measured_percent": 1.1}, {"method": "MS2", "program": "VASP 6.6.1", "values": {"magnetic order": "antiferromagnetic", "spin moment of Mn": 4.12}, "volume_above_measured_percent": -2.5}, {"method": "revTPSS", "program": "VASP 6.6.1", "values": {"magnetic order": "antiferromagnetic", "spin moment of Mn": 4.05}, "volume_above_measured_percent": -2.9}, {"method": "r²SCAN", "program": "our DFT code", "values": {"magnetic order": "antiferromagnetic", "spin moment of Mn": 4.17}, "volume_above_measured_percent": -2.2, "vCPU_hours": 0.15, "longest_run": "Our DFT code, r²SCAN relaxation (2 atoms, 16×16×16 k-mesh, spin-polarised, 4 steps): 44 s on 4 vCPUs (Intel Xeon)"}, {"method": "r²SCAN", "program": "VASP 6.6.1", "values": {"magnetic order": "antiferromagnetic", "spin moment of Mn": 4.18}, "volume_above_measured_percent": -2.1}, {"method": "r²SCAN", "program": "ABINIT 10.8.3", "values": {"magnetic order": "antiferromagnetic", "spin moment of Mn": 4.17}, "volume_above_measured_percent": -2.0}, {"method": "r²SCAN+D4", "program": "our DFT code", "values": {"magnetic order": "antiferromagnetic", "spin moment of Mn": 4.17}, "volume_above_measured_percent": -2.9, "vCPU_hours": 0.21, "longest_run": "Our DFT code, r²SCAN+D4 single point (8 atoms, 256 k-points, spin-polarised, light settings): 35 s on 4 vCPUs (Intel Xeon)"}, {"method": "r²SCAN+rVV10", "program": "our DFT code", "values": {"magnetic order": "antiferromagnetic", "spin moment of Mn": 4.16}, "volume_above_measured_percent": -3.1, "vCPU_hours": 0.23, "longest_run": "Our DFT code, r²SCAN+rVV10 relaxation (2 atoms, 16×16×16 k-mesh, spin-polarised, 4 steps): 49 s on 4 vCPUs (Intel Xeon)"}, {"method": "SCAN", "program": "VASP 6.6.1", "values": {"magnetic order": "antiferromagnetic", "spin moment of Mn": 4.17}, "volume_above_measured_percent": -2.5}], "functionals with a Hubbard U": [{"method": "PBE+U", "program": "our DFT code", "values": {"magnetic order": "antiferromagnetic", "spin moment of Mn": 4.27}, "volume_above_measured_percent": 4.4, "vCPU_hours": 0.17, "longest_run": "Our DFT code, PBE+U relaxation (2 atoms, 21×21×21 k-mesh, spin-polarised, 3 steps): 42 s on 4 vCPUs (Intel Xeon)"}, {"method": "r²SCAN+U", "program": "our DFT code", "values": {"magnetic order": "antiferromagnetic", "spin moment of Mn": 4.25}, "volume_above_measured_percent": -0.3, "vCPU_hours": 0.076, "longest_run": "Our DFT code, r²SCAN+U single point with band energies (4 atoms, 864 k-points, bands at 150 k-points, spin-polarised): 8 s on 4 vCPUs (Intel Xeon)"}, {"method": "PBEsol with its own U and V", "program": "our DFT code", "structure_from": "r²SCAN+U", "calculation": "linear response for U and V", "magnetic_order_of_its_ground_state": "antiferromagnetic", "values": {"spin moment of Mn": 4.26}, "vCPU_hours": 0.039, "longest_run": "Our DFT code, PBEsol+U+V self-consistent Hubbard parameters by DFPT with ground states and bands (4 atoms, 32 k-points, 16-point q-mesh, spin-polarised): 35 s on 4 vCPUs (Intel Xeon)"}, {"method": "r²SCAN with its own U and V", "program": "our DFT code", "structure_from": "r²SCAN+U", "calculation": "linear response for U and V in r²SCAN", "magnetic_order_of_its_ground_state": "antiferromagnetic", "values": {"spin moment of Mn": 4.32}, "vCPU_hours": 0.96, "longest_run": "Our DFT code, r²SCAN+U+V self-consistent Hubbard parameters by finite-difference linear response in the cell and a supercell, with ground states and bands (32 atoms, 4 k-points, spin-polarised): 3.6 min on 16 vCPUs (Intel Xeon)"}], "hybrid functionals": [{"method": "B3LYP", "program": "our DFT code", "values": {"magnetic order": "antiferromagnetic", "spin moment of Mn": 4.25}, "volume_above_measured_percent": 1.4, "vCPU_hours": 1.3, "longest_run": "Our DFT code, B3LYP relaxation (2 atoms, 6×6×6 k-mesh, spin-polarised, 4 steps): 1.9 min on 16 vCPUs (Intel Xeon)"}, {"method": "HSE06", "program": "our DFT code", "values": {"magnetic order": "antiferromagnetic", "spin moment of Mn": 4.25}, "volume_above_measured_percent": -1.2, "vCPU_hours": 1.1, "longest_run": "Our DFT code, HSE06 relaxation (4 atoms, 108 k-points, spin-polarised, 4 steps): 1.7 min on 16 vCPUs (Intel Xeon)"}, {"method": "HSEsol", "program": "our DFT code", "values": {"magnetic order": "antiferromagnetic", "spin moment of Mn": 4.21}, "volume_above_measured_percent": -4.1, "vCPU_hours": 0.91, "longest_run": "Our DFT code, HSEsol single point (4 atoms, 108 k-points, spin-polarised): 51 s on 16 vCPUs (Intel Xeon)"}, {"method": "PBE0", "program": "our DFT code", "values": {"magnetic order": "antiferromagnetic", "spin moment of Mn": 4.25}, "volume_above_measured_percent": -1.1, "vCPU_hours": 0.56, "longest_run": "Our DFT code, r²SCAN relaxation (2 atoms, 16×16×16 k-mesh, spin-polarised, 4 steps): 44 s on 4 vCPUs (Intel Xeon)"}, {"method": "r²SCAN0", "program": "our DFT code", "values": {"magnetic order": "antiferromagnetic", "spin moment of Mn": 4.29}, "volume_above_measured_percent": -2.2, "vCPU_hours": 0.9, "longest_run": "Our DFT code, r²SCAN0 single point with band energies (4 atoms, 196 k-points, bands at 4 k-points, spin-polarised): 57 s on 16 vCPUs (Intel Xeon)"}, {"method": "r²SCANh", "program": "our DFT code", "values": {"magnetic order": "antiferromagnetic", "spin moment of Mn": 4.23}, "volume_above_measured_percent": -2.1, "vCPU_hours": 1.3, "longest_run": "Our DFT code, r²SCANh single point with band energies (4 atoms, 196 k-points, bands at 4 k-points, spin-polarised): 2.7 min on 16 vCPUs (Intel Xeon)"}]}, "without_a_value": [{"methods": ["r²SCAN-L in VASP"], "why": "Our set-up doesn't run it."}, {"methods": ["OFR2 in VASP"], "why": "Our set-up doesn't run it."}], "notes_on_the_results": {"notes_on_several_methods": [{"methods": ["LDA", "AM05", "PBE", "PBEsol", "optB86b-vdW", "optB88-vdW", "rev-vdW-DF2", "rVV10", "vdW-DF-cx", "vdW-DF3-opt2", "revTPSS"], "note": "Its relaxed structure has space group R-3m."}, {"methods": ["PBE+D3", "revPBE+D3", "r²SCAN+D3", "HSE06+D3"], "note": "D3's coefficients change steeply with this crystal's size, which may have given it a false cell, energy, modulus or magnetic order."}]}}